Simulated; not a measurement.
{"formula": "BaO", "space_group": "Fm-3m", "property": "heat capacity and entropy", "units": {"heat capacity": "J/(K·mol of atoms)", "standard entropy": "J/(K·mol of atoms)"}, "notes": ["A measured heat capacity is at constant pressure, and so tends to lie above one at constant volume. It also includes any share of the spins and of the conduction electrons.", "A measured entropy includes any share of the spins and of the conduction electrons, and what expansion adds, which a value at a fixed volume leaves out.", "The starting structure is a measured one from the Crystallography Open Database, with 2 atoms in the primitive cell.", "A method without structure_from relaxed the crystal itself. Its time sums all of its runs on this crystal, with any search of magnetic orders. A method with structure_from starts from that ground state, whose runs its time leaves out, and so does one with relaxed_again_from, which then relaxes the crystal by its own method. Runs on elements and free atoms, which many crystals share, are mostly left out too. Machines differ, so like runs' times can differ severalfold. K-points are counted before symmetry."], "measured": [{"quantity": "heat capacity", "value": 23.65, "conditions": "at 298.15 K", "source": "quoted by the CRC Handbook of Chemistry and Physics, 2000"}, {"quantity": "standard entropy", "value": 36.05, "conditions": "at 298.15 K", "source": "quoted by the CRC Handbook of Chemistry and Physics, 2000"}], "calculated": {"learned potentials": [{"method": "PET-MAD", "program": "the learned potential PET-MAD", "relaxed_again_from": "r²SCAN", "calculation": "harmonic phonons in a learned potential", "qualified_as": {"heat capacity": "harmonic, at constant volume, on a structure that the potential relaxed and DFT didn't, at 298 K", "standard entropy": "harmonic, on a structure that the potential relaxed and DFT didn't, at 298 K"}, "values": {"heat capacity": 23.4, "standard entropy": 35.9}, "minus_measured": {"heat capacity": -0.2, "standard entropy": -0.1}, "vCPU_hours": 0.031, "longest_run": "phonopy, phonon spectrum and thermal properties from given force constants (2 atoms): 3 s on 4 vCPUs (AMD EPYC)"}, {"method": "PET-MAD, quasi-harmonic to first order, at constant pressure, on a structure that the potential relaxed and DFT didn't, at 300 K", "program": "the learned potential PET-MAD", "relaxed_again_from": "r²SCAN", "calculation": "quasi-harmonic phonons in a learned potential", "values": {"heat capacity": 23.9}, "minus_measured": {"heat capacity": 0.2}, "vCPU_hours": 0.053, "longest_run": "The learned potential PET-MAD, relaxation, and quasi-harmonic phonons in supercells (2-atom unit cell): 37 s on 4 vCPUs (AMD EPYC)"}, {"method": "PET-OMAD", "program": "the learned potential PET-OMAD", "relaxed_again_from": "r²SCAN", "calculation": "harmonic phonons in a learned potential", "qualified_as": {"heat capacity": "harmonic, at constant volume, on a structure that the potential relaxed and DFT didn't, at 298 K", "standard entropy": "harmonic, on a structure that the potential relaxed and DFT didn't, at 298 K"}, "values": {"heat capacity": 23.6, "standard entropy": 37.6}, "minus_measured": {"heat capacity": 0.0, "standard entropy": 1.6}, "vCPU_hours": 0.019, "longest_run": "phonopy, phonon spectrum and thermal properties from given force constants (2 atoms): 2 s on 4 vCPUs (AMD EPYC)"}, {"method": "PET-OMAD, quasi-harmonic to first order, at constant pressure, on a structure that the potential relaxed and DFT didn't, at 300 K", "program": "the learned potential PET-OMAD", "relaxed_again_from": "r²SCAN", "calculation": "quasi-harmonic phonons in a learned potential", "values": {"heat capacity": 24.4}, "minus_measured": {"heat capacity": 0.8}, "vCPU_hours": 0.044, "longest_run": "The learned potential PET-OMAD, relaxation, and quasi-harmonic phonons in supercells (2-atom unit cell): 28 s on 4 vCPUs (AMD EPYC)"}, {"method": "PET-OMat", "program": "the learned potential PET-OMat", "relaxed_again_from": "r²SCAN", "calculation": "harmonic phonons in a learned potential", "qualified_as": {"heat capacity": "harmonic, at constant volume, on a structure that the potential relaxed and DFT didn't, at 298 K", "standard entropy": "harmonic, on a structure that the potential relaxed and DFT didn't, at 298 K"}, "values": {"heat capacity": 23.5, "standard entropy": 36.3}, "minus_measured": {"heat capacity": -0.1, "standard entropy": 0.2}, "vCPU_hours": 0.02, "longest_run": "phonopy, phonon spectrum and thermal properties from given force constants (2 atoms): 2 s on 4 vCPUs (AMD EPYC)"}, {"method": "PET-OMat, quasi-harmonic to first order, at constant pressure, on a structure that the potential relaxed and DFT didn't, at 300 K", "program": "the learned potential PET-OMat", "relaxed_again_from": "r²SCAN", "calculation": "quasi-harmonic phonons in a learned potential", "values": {"heat capacity": 24.4}, "minus_measured": {"heat capacity": 0.8}, "vCPU_hours": 0.042, "longest_run": "The learned potential PET-OMat, relaxation, and quasi-harmonic phonons in supercells (2-atom unit cell): 30 s on 4 vCPUs (AMD EPYC)"}], "GGAs": [{"method": "PBEsol, quasi-harmonic to first order, at constant pressure, with the electrons' part, if any, at 300 K, on the crystal relaxed again in that", "program": "The DFT code; the learned potential PET-OMAD; the learned potential PET-MAD; the learned potential PET-OMat", "relaxed_again_from": "r²SCAN", "calculation": "quasi-harmonic phonons", "notes": ["Learned potentials only chose its wavevectors and screened its stability."], "values": {"heat capacity": 24.3}, "minus_measured": {"heat capacity": 0.7}, "vCPU_hours": 0.38, "longest_run": "PBEsol single point (8 atoms, 128 k-points): 50 s on 4 vCPUs (Intel Xeon)"}], "meta-GGAs": [{"method": "r²SCAN, quasi-harmonic to first order, at constant pressure, with the electrons' part, if any, at 300 K", "program": "The DFT code; the learned potential PET-OMAD; the learned potential PET-MAD; the learned potential PET-OMat", "structure_from": "r²SCAN", "calculation": "quasi-harmonic phonons", "notes": ["Learned potentials only chose its wavevectors and screened its stability."], "values": {"heat capacity": 24.1}, "minus_measured": {"heat capacity": 0.5}, "vCPU_hours": 0.39, "longest_run": "r²SCAN single point (8 atoms, 128 k-points): 30 s on 4 vCPUs (Intel Xeon)"}]}}